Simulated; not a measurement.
{"formula": "MgNb2O6", "space_group": "Pbcn", "property": "permittivity and refractive index", "units": {}, "notes": ["A static permittivity can change greatly with temperature where a phonon is soft.", "The starting structure is a measured one from the Crystallography Open Database, with 36 atoms in the primitive cell.", "A method without structure_from relaxed the crystal itself. Its time sums all of its runs on this crystal, with any search of magnetic orders. A method with structure_from starts from that ground state, whose runs its time leaves out, and so does one with relaxed_again_from, which then relaxes the crystal by its own method. Runs on elements and free atoms, which many crystals share, are mostly left out too. Machines differ, so like runs' times can differ severalfold. K-points are counted before symmetry."], "notes_on_several_methods": [{"methods": ["B3LYP", "HSE06", "HSE06+D3", "HSEsol", "PBE0", "r²SCAN0", "r²SCANh"], "note": "The force constants come from a coarser k-mesh than usual, and are corrected by the change that r²SCAN shows between the two."}, {"methods": ["B3LYP", "HSE06", "HSE06+D3", "HSEsol", "PBE0", "r²SCAN0", "r²SCANh"], "note": "Those differ slightly, which adds to the error of any difference between the runs, and can by itself fail a check."}], "caution": "Some of these results are doubtful; see the notes after them.", "measured": [{"quantity": "static permittivity", "value": 21.7, "conditions": "by microwave dielectric measurement, on a polycrystal", "source": "quoted by Cheng et al., Journal of Electroceramics, 2007"}], "calculated": {"the local density approximation": [{"method": "LDA", "program": "dft", "structure_from": "LDA", "calculation": "the dielectric response", "caution": "Some of these results are doubtful; see the notes after them.", "values": {"static permittivity": 20.9}, "details": {"static permittivity": "a mean over directions, with 13.7 along a, 18.8 along b and 30.1 along c of the calculated Pbcn cell"}, "minus_measured": {"static permittivity": -0.8}, "vCPU_hours": 0.5, "longest_run": "LDA DFPT Γ-point phonons, permittivity and Born charges with their ground state (36 atoms, 24 k-points, further k-points of its own for the field's response): 1.9 min on 16 vCPUs (Intel Xeon)"}], "GGAs": [{"method": "BLYP", "program": "dft", "structure_from": "BLYP", "calculation": "the dielectric response", "caution": "Some of these results are doubtful; see the notes after them.", "values": {"static permittivity": 25.1}, "details": {"static permittivity": "a mean over directions, with 16.1 along a, 23 along b and 36.1 along c of the calculated Pbcn cell"}, "minus_measured": {"static permittivity": 3.4}, "vCPU_hours": 0.38, "longest_run": "BLYP DFPT Γ-point phonons, permittivity and Born charges with their ground state (36 atoms, 24 k-points, further k-points of its own for the field's response): 86 s on 16 vCPUs (AMD EPYC)"}, {"method": "PBE", "program": "dft", "structure_from": "PBE", "calculation": "the dielectric response", "values": {"static permittivity": 24.3}, "details": {"static permittivity": "a mean over directions, with 15.5 along a, 22.1 along b and 35.3 along c of the calculated Pbcn cell"}, "minus_measured": {"static permittivity": 2.6}, "vCPU_hours": 4.1, "longest_run": "PBE DFPT Γ-point phonons, permittivity and Born charges with their ground state (36 atoms, 24 k-points, 96-point k-mesh for the field's response in a reduced basis): 15 min on 16 vCPUs (Intel Xeon)"}, {"method": "PBEsol", "program": "dft", "structure_from": "PBEsol", "calculation": "the dielectric response", "caution": "Some of these results are doubtful; see the notes after them.", "values": {"static permittivity": 22.3}, "details": {"static permittivity": "a mean over directions, with 14.5 along a, 20.1 along b and 32.2 along c of the calculated Pbcn cell"}, "minus_measured": {"static permittivity": 0.6}, "vCPU_hours": 0.48, "longest_run": "PBEsol DFPT Γ-point phonons, permittivity and Born charges with their ground state (36 atoms, 24 k-points, further k-points of its own for the field's response): 1.8 min on 16 vCPUs (Intel Xeon)"}, {"method": "revPBE", "program": "dft", "structure_from": "revPBE", "calculation": "the dielectric response", "caution": "Some of these results are doubtful; see the notes after them.", "values": {"static permittivity": 26.0}, "details": {"static permittivity": "a mean over directions, with 16.6 along a, 23.8 along b and 37.5 along c of the calculated Pbcn cell"}, "minus_measured": {"static permittivity": 4.3}, "vCPU_hours": 0.58, "longest_run": "revPBE DFPT Γ-point phonons, permittivity and Born charges with their ground state (36 atoms, 24 k-points, further k-points of its own for the field's response): 2.2 min on 16 vCPUs (Intel Xeon)"}, {"method": "RPBE", "program": "dft", "structure_from": "RPBE", "calculation": "the dielectric response", "caution": "Some of these results are doubtful; see the notes after them.", "values": {"static permittivity": 26.7}, "details": {"static permittivity": "a mean over directions, with 17 along a, 24.6 along b and 38.5 along c of the calculated Pbcn cell"}, "minus_measured": {"static permittivity": 5.0}, "vCPU_hours": 0.32, "longest_run": "RPBE DFPT Γ-point phonons, permittivity and Born charges with their ground state (36 atoms, 24 k-points, further k-points of its own for the field's response): 73 s on 16 vCPUs (AMD EPYC)"}], "GGAs with dispersion forces": [{"method": "PBE+D3", "program": "dft", "structure_from": "PBE+D3", "calculation": "the dielectric response", "values": {"static permittivity": 22.8}, "details": {"static permittivity": "a mean over directions, with 14.6 along a, 20.5 along b and 33.4 along c of the calculated Pbcn cell"}, "minus_measured": {"static permittivity": 1.1}, "vCPU_hours": 2.5, "longest_run": "PBE+D3 DFPT Γ-point phonons, permittivity and Born charges with their ground state (36 atoms, 24 k-points, 96-point k-mesh for the field's response in a reduced basis): 9.4 min on 16 vCPUs (Intel Xeon)"}, {"method": "revPBE+D3", "program": "dft", "structure_from": "revPBE+D3", "calculation": "the dielectric response", "caution": "Some of these results are doubtful; see the notes after them.", "values": {"static permittivity": 22.9}, "details": {"static permittivity": "a mean over directions, with 14.5 along a, 20.5 along b and 33.6 along c of the calculated Pbcn cell"}, "minus_measured": {"static permittivity": 1.2}, "vCPU_hours": 0.32, "longest_run": "revPBE+D3 DFPT Γ-point phonons, permittivity and Born charges with their ground state (36 atoms, 24 k-points, further k-points of its own for the field's response): 71 s on 16 vCPUs (AMD EPYC)"}], "meta-GGAs": [{"method": "r²SCAN", "program": "dft", "structure_from": "r²SCAN", "calculation": "the dielectric response", "caution": "Some of these results are doubtful; see the notes after them.", "values": {"static permittivity": 21.7}, "details": {"static permittivity": "a mean over directions, with 13.9 along a, 19.6 along b and 31.6 along c of the calculated Pbcn cell"}, "minus_measured": {"static permittivity": 0.0}, "vCPU_hours": 0.48, "longest_run": "r²SCAN DFPT Γ-point phonons, permittivity and Born charges with their ground state (36 atoms, 24 k-points, further k-points of its own for the field's response): 1.8 min on 16 vCPUs (Intel Xeon)"}, {"method": "r²SCAN+D3", "program": "dft", "structure_from": "r²SCAN+D3", "calculation": "the dielectric response", "caution": "Some of these results are doubtful; see the notes after them.", "values": {"static permittivity": 21.2}, "details": {"static permittivity": "a mean over directions, with 13.6 along a, 19.1 along b and 31 along c of the calculated Pbcn cell"}, "minus_measured": {"static permittivity": -0.5}, "vCPU_hours": 0.28, "longest_run": "r²SCAN+D3 DFPT Γ-point phonons, permittivity and Born charges with their ground state (36 atoms, 24 k-points, further k-points of its own for the field's response): 63 s on 16 vCPUs (AMD EPYC)"}, {"method": "r²SCAN+D4", "program": "dft", "structure_from": "r²SCAN+D4", "calculation": "the dielectric response", "values": {"static permittivity": 21.4}, "details": {"static permittivity": "a mean over directions, with 13.7 along a, 19.2 along b and 31.1 along c of the calculated Pbcn cell"}, "minus_measured": {"static permittivity": -0.3}, "vCPU_hours": 3.1, "longest_run": "r²SCAN+D4 finite-difference Γ-point phonons with their ground state (36 atoms, 24 k-points): 11 min on 16 vCPUs (Intel Xeon)"}, {"method": "r²SCAN+rVV10", "program": "dft", "structure_from": "r²SCAN+rVV10", "calculation": "the dielectric response", "values": {"static permittivity": 21.2}, "details": {"static permittivity": "a mean over directions, with 13.6 along a, 19 along b and 30.8 along c of the calculated Pbcn cell"}, "minus_measured": {"static permittivity": -0.5}, "vCPU_hours": 1.4, "longest_run": "r²SCAN+rVV10 finite-difference Γ-point phonons with their ground state (36 atoms, 24 k-points): 4.9 min on 16 vCPUs (Intel Xeon)"}], "hybrid functionals": [{"method": "B3LYP", "program": "dft", "structure_from": "B3LYP", "calculation": "the dielectric response", "caution": "Some of these results are doubtful; see the notes after them.", "values": {"static permittivity": 22.7}, "details": {"static permittivity": "a mean over directions, with 15 along a, 20.9 along b and 32.1 along c of the calculated Pbcn cell"}, "minus_measured": {"static permittivity": 1.0}, "vCPU_hours": 26, "longest_run": "B3LYP DFPT Γ-point phonons with their ground state (36 atoms, 12 k-points): 38 min on 32 vCPUs (Intel Xeon)", "notes_on_the_results": {"notes": ["The field's k-mesh was a little too coarse. So the response is corrected by two thirds of the change that r²SCAN shows from that mesh to a converged one, since HSE06's electronic permittivity changed by about that share in our tests."]}}, {"method": "HSE06", "program": "dft", "structure_from": "HSE06", "calculation": "the dielectric response", "values": {"static permittivity": 21.7}, "details": {"static permittivity": "a mean over directions, with 14.5 along a, 19.8 along b and 30.9 along c of the calculated Pbcn cell"}, "minus_measured": {"static permittivity": 0.0}, "vCPU_hours": 23, "longest_run": "HSE06 DFPT permittivity and Born charges with their ground state (36 atoms, 24 k-points): 29 min on 32 vCPUs (Intel Xeon)"}, {"method": "HSE06+D3", "program": "dft", "structure_from": "HSE06+D3", "calculation": "the dielectric response", "caution": "Some of these results are doubtful; see the notes after them.", "values": {"static permittivity": 20.4}, "details": {"static permittivity": "a mean over directions, with 13.6 along a, 18.5 along b and 29.3 along c of the calculated Pbcn cell"}, "minus_measured": {"static permittivity": -1.3}, "vCPU_hours": 9.2, "longest_run": "HSE06 DFPT permittivity and Born charges with their ground state (36 atoms, 9 k-points): 20 min on 16 vCPUs (Intel Xeon)", "notes_on_the_results": {"notes": ["The field's k-mesh was a little too coarse. So the response is corrected by two thirds of the change that r²SCAN shows from that mesh to a converged one, since HSE06's electronic permittivity changed by about that share in our tests."]}}, {"method": "HSEsol", "program": "dft", "structure_from": "HSEsol", "calculation": "the dielectric response", "values": {"static permittivity": 20.3}, "details": {"static permittivity": "a mean over directions, with 13.7 along a, 18.5 along b and 28.8 along c of the calculated Pbcn cell"}, "minus_measured": {"static permittivity": -1.4}, "vCPU_hours": 25, "longest_run": "HSEsol DFPT Γ-point phonons with their ground state (36 atoms, 12 k-points): 55 min on 16 vCPUs (Intel Xeon)"}, {"method": "PBE0", "program": "dft", "structure_from": "PBE0", "calculation": "the dielectric response", "values": {"static permittivity": 21.6}, "details": {"static permittivity": "a mean over directions, with 14.4 along a, 19.7 along b and 30.7 along c of the calculated Pbcn cell"}, "minus_measured": {"static permittivity": -0.1}, "vCPU_hours": 24, "longest_run": "PBE0 DFPT Γ-point phonons with their ground state (36 atoms, 12 k-points): 52 min on 16 vCPUs (Intel Xeon)"}, {"method": "r²SCAN0", "program": "dft", "structure_from": "r²SCAN0", "calculation": "the dielectric response", "values": {"static permittivity": 20.3}, "details": {"static permittivity": "a mean over directions, with 13.5 along a, 18.4 along b and 29 along c of the calculated Pbcn cell"}, "minus_measured": {"static permittivity": -1.4}, "vCPU_hours": 33, "longest_run": "r²SCAN0 DFPT Γ-point phonons with their ground state (36 atoms, 12 k-points): 70 min on 16 vCPUs (Intel Xeon)"}, {"method": "r²SCANh", "program": "dft", "structure_from": "r²SCANh", "calculation": "the dielectric response", "caution": "Some of these results are doubtful; see the notes after them.", "values": {"static permittivity": 21.1}, "details": {"static permittivity": "a mean over directions, with 13.8 along a, 19.1 along b and 30.5 along c of the calculated Pbcn cell"}, "minus_measured": {"static permittivity": -0.6}, "vCPU_hours": 24, "longest_run": "r²SCANh DFPT Γ-point phonons with their ground state (36 atoms, 12 k-points): 75 min on 16 vCPUs (AMD EPYC)", "notes_on_the_results": {"notes": ["The field's k-mesh was a little too coarse. So the response is corrected by two thirds of the change that r²SCAN shows from that mesh to a converged one, since HSE06's electronic permittivity changed by about that share in our tests."]}}]}, "notes_on_the_results": {"notes_on_several_methods": [{"methods": ["LDA", "BLYP", "PBEsol", "revPBE", "RPBE", "revPBE+D3", "r²SCAN", "r²SCAN+D3"], "note": "The k-mesh may be coarse for the vibrations. It wasn't refined further, since a small error in their forces would change the static permittivity by under 4%."}]}}